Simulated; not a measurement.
{"formula": "CaBr2", "space_group": "Pnnm", "property": "formation and cohesive energy", "units": {"formation energy": "eV per atom", "cohesive energy": "eV per atom"}, "notes": ["A measured enthalpy of formation is usually for about 298 K, and from the elements in their standard states. It includes zero-point motion and the heat that the compound and its elements take up from 0 K, which a calculated formation energy leaves out.", "The measured volume is a single paper's, mostly at room temperature, and other papers' can differ from it by 1 or 2%.", "The starting structure is a measured one from the Crystallography Open Database, with 6 atoms in the primitive cell.", "A method without structure_from relaxed the crystal itself. Its time sums all of its runs on this crystal, with any search of magnetic orders. A method with structure_from starts from that ground state, whose runs its time leaves out, and so does one with relaxed_again_from, which then relaxes the crystal by its own method. Runs on elements and free atoms, which many crystals share, are mostly left out too. Machines differ, so like runs' times can differ severalfold. K-points are counted before symmetry."], "measured": [{"quantity": "enthalpy of formation", "value": -2.36, "conditions": "at 298 K, from heats of solution, taken here to be of the form with space group Pnnm", "source": "assessed by Chase et al., Journal of Physical and Chemical Reference Data, 1975", "remark": "Measured enthalpies take bromine as liquid, and the calculation as solid."}, {"quantity": "cohesive energy", "value": 3.75, "conditions": "as an enthalpy, which we made from the first enthalpy of formation above and the elements' measured enthalpies of atomisation at 298 K", "source": "for the elements, Cox et al., CODATA Key Values for Thermodynamics, 1989", "remark": "Vibrations, and the free atoms' spin–orbit coupling, usually put such a value below the cohesive energy that is calculated without them, most of all with light or with heavy elements."}], "calculated": {"learned potentials": [{"method": "MACE-MPA-0 (a learned potential that was trained on PBE), at its own relaxed structure and not DFT's", "program": "UPET 0.3.1; MACE 0.3.16; ASE 3.30", "qualified_as": {"formation energy": "in space group P4_2/mnm"}, "values": {"formation energy": -2.045}, "minus_measured": {"formation energy": 0.315}, "vCPU_hours": 0.31, "longest_run": "The learned potentials MACE-MPA-0, PET-MAD, PET-OMat and PET-OMATPES, relaxation in each (1 atom): 37 s on 4 vCPUs (AMD EPYC)", "time_is_shared_with": ["PET-MAD", "PET-OMATPES", "PET-OMat"]}, {"method": "PET-MAD (a learned potential that was trained on r²SCAN), at its own relaxed structure and not DFT's", "program": "UPET 0.3.1; MACE 0.3.16; ASE 3.30", "values": {"formation energy": -2.302}, "minus_measured": {"formation energy": 0.058}, "vCPU_hours": 0.31, "longest_run": "The learned potentials MACE-MPA-0, PET-MAD, PET-OMat and PET-OMATPES, relaxation in each (1 atom): 37 s on 4 vCPUs (AMD EPYC)", "time_is_shared_with": ["PET-OMATPES", "PET-OMat", "MACE-MPA-0"]}, {"method": "PET-OMat (a learned potential that was trained on PBE), at its own relaxed structure and not DFT's", "program": "UPET 0.3.1; MACE 0.3.16; ASE 3.30", "values": {"formation energy": -2.05}, "minus_measured": {"formation energy": 0.31}, "vCPU_hours": 0.31, "longest_run": "The learned potentials MACE-MPA-0, PET-MAD, PET-OMat and PET-OMATPES, relaxation in each (1 atom): 37 s on 4 vCPUs (AMD EPYC)", "time_is_shared_with": ["PET-MAD", "PET-OMATPES", "MACE-MPA-0"]}, {"method": "PET-OMATPES (a learned potential that was trained on r²SCAN), at its own relaxed structure and not DFT's", "program": "UPET 0.3.1; MACE 0.3.16; ASE 3.30", "values": {"formation energy": -2.312}, "minus_measured": {"formation energy": 0.048}, "vCPU_hours": 0.31, "longest_run": "The learned potentials MACE-MPA-0, PET-MAD, PET-OMat and PET-OMATPES, relaxation in each (1 atom): 37 s on 4 vCPUs (AMD EPYC)", "time_is_shared_with": ["PET-MAD", "PET-OMat", "MACE-MPA-0"]}], "the local density approximation": [{"method": "LDA", "program": "our DFT code", "notes": ["Its PAW files were made for PBE, and in tests two programs' LDA formation energies typically differed by 0.01 eV per atom, and by 0.02 in oxides."], "values": {"formation energy": -2.058}, "minus_measured": {"formation energy": 0.302}, "volume_above_measured_percent": -8.2, "vCPU_hours": 0.04, "longest_run": "Our DFT code, LDA single point with band energies (6 atoms, 54 k-points, bands at 93 k-points): 10 s on 4 vCPUs (Intel Xeon)"}], "GGAs": [{"method": "AM05", "program": "VASP 6.6.1", "values": {"formation energy": -2.005}, "minus_measured": {"formation energy": 0.355}, "volume_above_measured_percent": 1.3}, {"method": "BLYP", "program": "our DFT code", "values": {"formation energy": -2.165}, "minus_measured": {"formation energy": 0.195}, "volume_above_measured_percent": 10.2, "vCPU_hours": 0.066, "longest_run": "Our DFT code, BLYP relaxation (6 atoms, 48 k-points, 8 steps): 13 s on 4 vCPUs (Intel Xeon)", "notes_on_the_results": {"notes": ["Its relaxed structure has space group P4_2/mnm, to within 0.1 Å."]}}, {"method": "PBE", "program": "VASP 6.6.1", "values": {"formation energy": -2.049}, "minus_measured": {"formation energy": 0.311}, "volume_above_measured_percent": 4.0}, {"method": "PBE", "program": "our DFT code", "values": {"formation energy": -2.049}, "minus_measured": {"formation energy": 0.311}, "volume_above_measured_percent": 4.4, "vCPU_hours": 0.051, "longest_run": "Our DFT code, PBE single point with band energies (6 atoms, 48 k-points, bands at 84 k-points): 15 s on 4 vCPUs (Intel Xeon)"}, {"method": "PBEsol", "program": "our DFT code", "values": {"formation energy": -2.033}, "minus_measured": {"formation energy": 0.327}, "volume_above_measured_percent": -2.5, "vCPU_hours": 0.046, "longest_run": "Our DFT code, PBEsol single point with band energies (6 atoms, 54 k-points, bands at 87 k-points): 12 s on 4 vCPUs (Intel Xeon)"}, {"method": "PBEsol", "program": "VASP 6.6.1", "values": {"formation energy": -2.033}, "minus_measured": {"formation energy": 0.327}, "volume_above_measured_percent": -2.8}, {"method": "revPBE", "program": "our DFT code", "values": {"formation energy": -2.024}, "minus_measured": {"formation energy": 0.336}, "volume_above_measured_percent": 10.7, "vCPU_hours": 0.059, "longest_run": "Our DFT code, revPBE relaxation (6 atoms, 48 k-points, 8 steps): 12 s on 4 vCPUs (Intel Xeon)", "notes_on_the_results": {"notes": ["Its relaxed structure has space group P4_2/mnm."]}}, {"method": "RPBE", "program": "our DFT code", "values": {"formation energy": -2.023}, "minus_measured": {"formation energy": 0.337}, "volume_above_measured_percent": 12.2, "vCPU_hours": 0.058, "longest_run": "Our DFT code, RPBE relaxation (6 atoms, 48 k-points, 7 steps): 12 s on 4 vCPUs (Intel Xeon)", "notes_on_the_results": {"notes": ["Its relaxed structure has space group P4_2/mnm."]}}], "GGAs with dispersion forces": [{"method": "BEEF-vdW", "program": "VASP 6.6.1", "values": {"formation energy": -2.123}, "minus_measured": {"formation energy": 0.237}, "volume_above_measured_percent": 6.6}, {"method": "optB86b-vdW", "program": "VASP 6.6.1", "values": {"formation energy": -2.094}, "minus_measured": {"formation energy": 0.266}, "volume_above_measured_percent": -2.0}, {"method": "optB88-vdW", "program": "VASP 6.6.1", "values": {"formation energy": -2.148}, "minus_measured": {"formation energy": 0.212}, "volume_above_measured_percent": -1.3}, {"method": "PBE+D3", "program": "our DFT code", "values": {"formation energy": -2.07}, "minus_measured": {"formation energy": 0.29}, "volume_above_measured_percent": -2.4, "vCPU_hours": 0.047, "longest_run": "Our DFT code, PBE+D3 single point with band energies (6 atoms, 48 k-points, bands at 87 k-points): 13 s on 4 vCPUs (Intel Xeon)"}, {"method": "rev-vdW-DF2", "program": "VASP 6.6.1", "values": {"formation energy": -2.093}, "minus_measured": {"formation energy": 0.267}, "volume_above_measured_percent": -1.6}, {"method": "revPBE+D3", "program": "our DFT code", "values": {"formation energy": -2.086}, "minus_measured": {"formation energy": 0.274}, "volume_above_measured_percent": -2.9, "vCPU_hours": 0.047, "longest_run": "Our DFT code, revPBE+D3 single point (6 atoms, 192 k-points): 10 s on 4 vCPUs (Intel Xeon)"}, {"method": "rVV10", "program": "VASP 6.6.1", "values": {"formation energy": -2.07}, "minus_measured": {"formation energy": 0.29}, "volume_above_measured_percent": -0.5}, {"method": "vdW-DF-cx", "program": "VASP 6.6.1", "values": {"formation energy": -2.075}, "minus_measured": {"formation energy": 0.285}, "volume_above_measured_percent": -2.3}, {"method": "vdW-DF2", "program": "VASP 6.6.1", "values": {"formation energy": -2.198}, "minus_measured": {"formation energy": 0.162}, "volume_above_measured_percent": 5.3}, {"method": "vdW-DF3-opt2", "program": "VASP 6.6.1", "values": {"formation energy": -2.088}, "minus_measured": {"formation energy": 0.272}, "volume_above_measured_percent": -2.7}, {"method": "BEEF-vdW, with its ensemble's spread", "program": "VASP 6.6.1", "relaxed_again_from": "r²SCAN+rVV10", "uncertainty_of_the_calculation": {"formation energy": 0.16}, "values": {"formation energy": -2.123}, "minus_measured": {"formation energy": 0.237}}], "meta-GGAs": [{"method": "LAK", "program": "VASP 6.6.1", "values": {"formation energy": -2.279}, "minus_measured": {"formation energy": 0.081}, "volume_above_measured_percent": 0.7}, {"method": "MS2", "program": "VASP 6.6.1", "values": {"formation energy": -2.145}, "minus_measured": {"formation energy": 0.215}, "volume_above_measured_percent": 1.2}, {"method": "OFR2", "program": "VASP 6.6.1", "notes": ["In our tests this functional took one or more elements, which it isn't run on, to energies that seem too low by over 0.1 eV per atom. A compound could do the same."], "values": {"formation energy": -2.111}, "minus_measured": {"formation energy": 0.249}, "volume_above_measured_percent": -3.7}, {"method": "revTPSS", "program": "VASP 6.6.1", "notes": ["In our tests this functional took one or more elements, which it isn't run on, to energies that seem too low by over 0.1 eV per atom. A compound could do the same."], "values": {"formation energy": -2.132}, "minus_measured": {"formation energy": 0.228}, "volume_above_measured_percent": 2.4}, {"method": "r²SCAN", "program": "our DFT code", "values": {"formation energy": -2.305, "cohesive energy": 3.89}, "minus_measured": {"formation energy": 0.055, "cohesive energy": 0.14}, "volume_above_measured_percent": 0.8, "vCPU_hours": 0.052, "longest_run": "Our DFT code, r²SCAN single point with band energies (6 atoms, 48 k-points, bands at 88 k-points): 14 s on 4 vCPUs (Intel Xeon)"}, {"method": "r²SCAN", "program": "VASP 6.6.1", "values": {"formation energy": -2.308, "cohesive energy": 3.89}, "minus_measured": {"formation energy": 0.052, "cohesive energy": 0.14}, "volume_above_measured_percent": 0.6}, {"method": "r²SCAN", "program": "ABINIT 10.8.3", "values": {"formation energy": -2.307}, "minus_measured": {"formation energy": 0.053}, "volume_above_measured_percent": 0.7}, {"method": "r²SCAN+D3", "program": "our DFT code", "values": {"formation energy": -2.314}, "minus_measured": {"formation energy": 0.046}, "volume_above_measured_percent": -1.7, "vCPU_hours": 0.056, "longest_run": "Our DFT code, r²SCAN+D3 single point with band energies (6 atoms, 48 k-points, bands at 87 k-points): 13 s on 4 vCPUs (Intel Xeon)"}, {"method": "r²SCAN+D4", "program": "our DFT code", "values": {"formation energy": -2.309}, "minus_measured": {"formation energy": 0.051}, "volume_above_measured_percent": -0.9, "vCPU_hours": 0.053, "longest_run": "Our DFT code, r²SCAN+D4 single point (6 atoms, 192 k-points): 12 s on 4 vCPUs (Intel Xeon)"}, {"method": "r²SCAN+rVV10", "program": "our DFT code", "values": {"formation energy": -2.292, "cohesive energy": 4.02}, "minus_measured": {"formation energy": 0.068, "cohesive energy": 0.27}, "volume_above_measured_percent": -1.9, "vCPU_hours": 0.051, "longest_run": "Our DFT code, r²SCAN+rVV10 single point with band energies (6 atoms, 48 k-points, bands at 87 k-points): 13 s on 4 vCPUs (Intel Xeon)"}, {"method": "r²SCAN-L", "program": "VASP 6.6.1", "notes": ["In our tests this functional took one or more elements, which it isn't run on, to energies that seem too low by over 0.1 eV per atom. A compound could do the same."], "values": {"formation energy": -2.212}, "minus_measured": {"formation energy": 0.148}, "volume_above_measured_percent": -0.7}, {"method": "SCAN", "program": "VASP 6.6.1", "values": {"formation energy": -2.275}, "minus_measured": {"formation energy": 0.085}, "volume_above_measured_percent": -0.3}], "hybrid functionals": [{"method": "B3LYP", "program": "our DFT code", "values": {"formation energy": -2.331}, "minus_measured": {"formation energy": 0.029}, "volume_above_measured_percent": 8.0, "vCPU_hours": 0.2, "longest_run": "Our DFT code, B3LYP relaxation (6 atoms, 16 k-points, 8 steps): 23 s on 16 vCPUs (AMD EPYC)", "notes_on_the_results": {"notes": ["Its relaxed structure has space group P4_2/mnm, to within 0.1 Å."]}}, {"method": "HSE06", "program": "our DFT code", "values": {"formation energy": -2.221}, "minus_measured": {"formation energy": 0.139}, "volume_above_measured_percent": 3.0, "vCPU_hours": 0.13, "longest_run": "Our DFT code, r²SCAN single point with band energies (6 atoms, 48 k-points, bands at 78 k-points): 11 s on 4 vCPUs (AMD EPYC)"}, {"method": "HSE06", "program": "VASP 6.6.1", "values": {"formation energy": -2.223}, "minus_measured": {"formation energy": 0.137}, "volume_above_measured_percent": 2.1}, {"method": "HSE06+D3", "program": "our DFT code", "values": {"formation energy": -2.257}, "minus_measured": {"formation energy": 0.103}, "volume_above_measured_percent": -4.2, "vCPU_hours": 0.15, "longest_run": "Our DFT code, HSE06+D3 relaxation (6 atoms, 16 k-points, 4 steps): 11 s on 16 vCPUs (AMD EPYC)"}, {"method": "HSEsol", "program": "our DFT code", "values": {"formation energy": -2.227}, "minus_measured": {"formation energy": 0.133}, "volume_above_measured_percent": -1.7, "vCPU_hours": 0.37, "longest_run": "Our DFT code, HSEsol relaxation (6 atoms, 16 k-points, 5 steps): 57 s on 16 vCPUs (AMD EPYC)"}, {"method": "PBE0", "program": "our DFT code", "values": {"formation energy": -2.236}, "minus_measured": {"formation energy": 0.124}, "volume_above_measured_percent": 2.8, "vCPU_hours": 0.16, "longest_run": "Our DFT code, r²SCAN single point with band energies (6 atoms, 48 k-points, bands at 78 k-points): 12 s on 4 vCPUs (AMD EPYC)"}, {"method": "r²SCAN0", "program": "our DFT code", "values": {"formation energy": -2.396}, "minus_measured": {"formation energy": -0.036}, "volume_above_measured_percent": 0.8, "vCPU_hours": 0.14, "longest_run": "Our DFT code, r²SCAN single point with band energies (6 atoms, 48 k-points, bands at 88 k-points): 14 s on 4 vCPUs (Intel Xeon)"}, {"method": "r²SCANh", "program": "our DFT code", "values": {"formation energy": -2.347}, "minus_measured": {"formation energy": 0.013}, "volume_above_measured_percent": 0.8, "vCPU_hours": 0.14, "longest_run": "Our DFT code, r²SCAN single point with band energies (6 atoms, 48 k-points, bands at 88 k-points): 14 s on 4 vCPUs (Intel Xeon)"}], "the RPA": [{"method": "RPA", "program": "VASP 6.6.1", "structure_from": "r²SCAN+rVV10", "uncertainty_of_the_calculation": {"formation energy": 0.03, "cohesive energy": 0.05}, "notes": ["The RPA's orbitals, r²SCAN's and not PBEsol's, were chosen here partly because they matched measured energies and volumes slightly better, in tests that may have included this crystal."], "values": {"formation energy": -2.32, "cohesive energy": 3.61}, "minus_measured": {"formation energy": 0.04, "cohesive energy": -0.14}}], "quantum Monte Carlo and coupled clusters": [{"method": "AFQMC", "program": "Our DFT code; VASP 6.6.1", "structure_from": "r²SCAN+rVV10", "uncertainty_of_the_calculation": {"cohesive energy": 0.09}, "notes": ["Our DFT code calculated the energy by auxiliary-field quantum Monte Carlo (AFQMC) for the structure that r²SCAN+rVV10 relaxed, in a supercell of 12 atoms at one k-point, with a basis made from PBEsol's orbitals. VASP carried it to the infinite crystal by the random-phase approximation (RPA) on Hartree–Fock orbitals."], "values": {"cohesive energy": 3.91}, "minus_measured": {"cohesive energy": 0.16}}, {"method": "diffusion Monte Carlo", "program": "QMCPACK 4.4.0; Quantum ESPRESSO 7.5", "structure_from": "r²SCAN+rVV10", "uncertainty_of_the_calculation": {"cohesive energy": 0.08}, "notes": ["Spin–orbit coupling, which is left out, lowers the free atoms by about 0.10 eV per atom, by measured or calculated levels, so the cohesive energy of CaBr₂ is too high by up to about that much, here and in a functional alike."], "values": {"cohesive energy": 3.92}, "minus_measured": {"cohesive energy": 0.17}}]}}